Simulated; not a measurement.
{"formula": "Mg3(PO4)2", "space_group": "P2_1/c", "property": "cell", "units": {"volume": "Å³ per atom", "a": "Å", "b": "Å", "c": "Å", "β": "degrees"}, "notes": ["The measured volume is a single paper's, mostly at room temperature, and other papers' can differ from it by 1 or 2%.", "A calculated cell leaves out zero-point and thermal expansion, unless its method names them.", "The starting structure is a measured one from the Crystallography Open Database, with 26 atoms in the primitive cell.", "The measured cell has been carried to the calculated one's setting, which needn't be its paper's.", "A method without structure_from relaxed the crystal itself. Its time sums all of its runs on this crystal, with any search of magnetic orders. A method with structure_from starts from that ground state, whose runs its time leaves out, and so does one with relaxed_again_from, which then relaxes the crystal by its own method. Runs on elements and free atoms, which many crystals share, are mostly left out too. Machines differ, so like runs' times can differ severalfold. K-points are counted before symmetry."], "measured": [{"quantity": "volume", "value": 12.24, "conditions": "at 296 K", "source": "Hong et al., Acta Crystallographica C, 2010; COD 2017953"}, {"quantity": "a", "value": 5.071, "conditions": "at 296 K", "source": "Hong et al., Acta Crystallographica C, 2010; COD 2017953"}, {"quantity": "b", "value": 8.282, "conditions": "at 296 K", "source": "Hong et al., Acta Crystallographica C, 2010; COD 2017953"}, {"quantity": "c", "value": 8.832, "conditions": "at 296 K", "source": "Hong et al., Acta Crystallographica C, 2010; COD 2017953"}, {"quantity": "β", "value": 120.93, "conditions": "at 296 K", "source": "Hong et al., Acta Crystallographica C, 2010; COD 2017953"}], "calculated": {"learned potentials": [{"method": "MACE-MPA-0 (a learned potential that was trained on PBE), at its own relaxed structure and not DFT's", "program": "UPET 0.3.1; MACE 0.3.16; ASE 3.30", "calculation": "a look by learned potentials", "values": {"volume": 12.69}, "minus_measured": {"volume": 0.45}, "vCPU_hours": 0.72, "longest_run": "The learned potentials MACE-MPA-0, PET-MAD, PET-OMat and PET-OMATPES, relaxation in each (52 atoms): 1.8 min on 4 vCPUs (AMD EPYC)", "time_is_shared_with": ["PET-MAD", "PET-OMATPES", "PET-OMat"]}, {"method": "PET-MAD (a learned potential that was trained on r²SCAN), at its own relaxed structure and not DFT's", "program": "UPET 0.3.1; MACE 0.3.16; ASE 3.30", "calculation": "a look by learned potentials", "values": {"volume": 12.16}, "minus_measured": {"volume": -0.08}, "vCPU_hours": 0.72, "longest_run": "The learned potentials MACE-MPA-0, PET-MAD, PET-OMat and PET-OMATPES, relaxation in each (52 atoms): 1.8 min on 4 vCPUs (AMD EPYC)", "time_is_shared_with": ["PET-OMATPES", "PET-OMat", "MACE-MPA-0"]}, {"method": "PET-OMat (a learned potential that was trained on PBE), at its own relaxed structure and not DFT's", "program": "UPET 0.3.1; MACE 0.3.16; ASE 3.30", "calculation": "a look by learned potentials", "values": {"volume": 12.68}, "minus_measured": {"volume": 0.44}, "vCPU_hours": 0.72, "longest_run": "The learned potentials MACE-MPA-0, PET-MAD, PET-OMat and PET-OMATPES, relaxation in each (52 atoms): 1.8 min on 4 vCPUs (AMD EPYC)", "time_is_shared_with": ["PET-MAD", "PET-OMATPES", "MACE-MPA-0"]}, {"method": "PET-OMATPES (a learned potential that was trained on r²SCAN), at its own relaxed structure and not DFT's", "program": "UPET 0.3.1; MACE 0.3.16; ASE 3.30", "calculation": "a look by learned potentials", "values": {"volume": 12.11}, "minus_measured": {"volume": -0.13}, "vCPU_hours": 0.72, "longest_run": "The learned potentials MACE-MPA-0, PET-MAD, PET-OMat and PET-OMATPES, relaxation in each (52 atoms): 1.8 min on 4 vCPUs (AMD EPYC)", "time_is_shared_with": ["PET-MAD", "PET-OMat", "MACE-MPA-0"]}], "the local density approximation": [{"method": "LDA", "program": "our DFT code", "values": {"volume": 11.79, "a": 5.05, "b": 8.105, "c": 8.749, "β": 121.11}, "minus_measured": {"volume": -0.45, "a": -0.021, "b": -0.177, "c": -0.083, "β": 0.18}, "volume_above_measured_percent": -3.6, "vCPU_hours": 0.22, "longest_run": "Our DFT code, LDA relaxation (26 atoms, 36 k-points, 6 steps): 23 s on 16 vCPUs (AMD EPYC)"}], "GGAs": [{"method": "AM05", "program": "VASP 6.6.1", "values": {"volume": 12.47, "a": 5.098, "b": 8.297, "c": 8.909, "β": 120.62}, "minus_measured": {"volume": 0.23, "a": 0.027, "b": 0.015, "c": 0.077, "β": -0.31}, "volume_above_measured_percent": 1.9}, {"method": "BLYP", "program": "our DFT code", "values": {"volume": 12.93, "a": 5.139, "b": 8.396, "c": 8.995, "β": 119.97}, "minus_measured": {"volume": 0.69, "a": 0.068, "b": 0.114, "c": 0.163, "β": -0.96}, "volume_above_measured_percent": 5.7, "vCPU_hours": 0.12, "longest_run": "Our DFT code, BLYP single point (26 atoms, 36 k-points, spin-polarised): 22 s on 4 vCPUs (AMD EPYC)"}, {"method": "PBE", "program": "VASP 6.6.1", "values": {"volume": 12.69, "a": 5.121, "b": 8.345, "c": 8.959, "β": 120.49}, "minus_measured": {"volume": 0.45, "a": 0.05, "b": 0.063, "c": 0.127, "β": -0.44}, "volume_above_measured_percent": 3.7}, {"method": "PBE", "program": "our DFT code", "values": {"volume": 12.71, "a": 5.122, "b": 8.347, "c": 8.957, "β": 120.4}, "minus_measured": {"volume": 0.47, "a": 0.051, "b": 0.065, "c": 0.125, "β": -0.53}, "volume_above_measured_percent": 3.8, "vCPU_hours": 0.14, "longest_run": "Our DFT code, PBE single point (26 atoms, 36 k-points, spin-polarised): 21 s on 4 vCPUs (AMD EPYC)"}, {"method": "PBEsol", "program": "our DFT code", "values": {"volume": 12.32, "a": 5.094, "b": 8.252, "c": 8.873, "β": 120.85}, "minus_measured": {"volume": 0.08, "a": 0.023, "b": -0.03, "c": 0.041, "β": -0.08}, "volume_above_measured_percent": 0.6, "vCPU_hours": 0.13, "longest_run": "Our DFT code, PBEsol single point (26 atoms, 36 k-points, spin-polarised): 20 s on 4 vCPUs (AMD EPYC)"}, {"method": "PBEsol", "program": "VASP 6.6.1", "values": {"volume": 12.32, "a": 5.095, "b": 8.255, "c": 8.875, "β": 120.9}, "minus_measured": {"volume": 0.08, "a": 0.024, "b": -0.027, "c": 0.043, "β": -0.03}, "volume_above_measured_percent": 0.7}, {"method": "revPBE", "program": "our DFT code", "values": {"volume": 13.1, "a": 5.152, "b": 8.449, "c": 9.041, "β": 120.06}, "minus_measured": {"volume": 0.86, "a": 0.081, "b": 0.167, "c": 0.209, "β": -0.87}, "volume_above_measured_percent": 7.1, "vCPU_hours": 0.13, "longest_run": "Our DFT code, revPBE single point (26 atoms, 36 k-points, spin-polarised): 21 s on 4 vCPUs (AMD EPYC)"}, {"method": "RPBE", "program": "our DFT code", "values": {"volume": 13.2, "a": 5.16, "b": 8.473, "c": 9.062, "β": 119.96}, "minus_measured": {"volume": 0.96, "a": 0.089, "b": 0.191, "c": 0.23, "β": -0.97}, "volume_above_measured_percent": 7.9, "vCPU_hours": 0.13, "longest_run": "Our DFT code, RPBE single point (26 atoms, 36 k-points, spin-polarised): 21 s on 4 vCPUs (AMD EPYC)"}], "GGAs with dispersion forces": [{"method": "BEEF-vdW", "program": "VASP 6.6.1", "values": {"volume": 12.76, "a": 5.128, "b": 8.376, "c": 8.971, "β": 120.55}, "minus_measured": {"volume": 0.52, "a": 0.057, "b": 0.094, "c": 0.139, "β": -0.38}, "volume_above_measured_percent": 4.3}, {"method": "optB86b-vdW", "program": "VASP 6.6.1", "values": {"volume": 12.32, "a": 5.11, "b": 8.253, "c": 8.877, "β": 121.19}, "minus_measured": {"volume": 0.08, "a": 0.039, "b": -0.029, "c": 0.045, "β": 0.26}, "volume_above_measured_percent": 0.6}, {"method": "optB88-vdW", "program": "VASP 6.6.1", "values": {"volume": 12.34, "a": 5.112, "b": 8.254, "c": 8.879, "β": 121.1}, "minus_measured": {"volume": 0.1, "a": 0.041, "b": -0.028, "c": 0.047, "β": 0.17}, "volume_above_measured_percent": 0.8}, {"method": "PBE+D3", "program": "our DFT code", "values": {"volume": 12.28, "a": 5.105, "b": 8.243, "c": 8.871, "β": 121.23}, "minus_measured": {"volume": 0.04, "a": 0.034, "b": -0.039, "c": 0.039, "β": 0.3}, "volume_above_measured_percent": 0.3, "vCPU_hours": 0.16, "longest_run": "Our DFT code, PBE+D3 single point (26 atoms, 36 k-points, spin-polarised): 21 s on 4 vCPUs (AMD EPYC)"}, {"method": "rev-vdW-DF2", "program": "VASP 6.6.1", "values": {"volume": 12.37, "a": 5.11, "b": 8.265, "c": 8.887, "β": 121.05}, "minus_measured": {"volume": 0.13, "a": 0.039, "b": -0.017, "c": 0.055, "β": 0.12}, "volume_above_measured_percent": 1.1}, {"method": "revPBE+D3", "program": "our DFT code", "values": {"volume": 12.22, "a": 5.12, "b": 8.239, "c": 8.864, "β": 121.84}, "minus_measured": {"volume": -0.02, "a": 0.049, "b": -0.043, "c": 0.032, "β": 0.91}, "volume_above_measured_percent": -0.2, "vCPU_hours": 0.13, "longest_run": "Our DFT code, revPBE+D3 single point (26 atoms, 36 k-points, spin-polarised): 22 s on 4 vCPUs (AMD EPYC)"}, {"method": "rVV10", "program": "VASP 6.6.1", "values": {"volume": 12.46, "a": 5.128, "b": 8.283, "c": 8.905, "β": 121.08}, "minus_measured": {"volume": 0.22, "a": 0.057, "b": 0.001, "c": 0.073, "β": 0.15}, "volume_above_measured_percent": 1.8}, {"method": "vdW-DF-cx", "program": "VASP 6.6.1", "values": {"volume": 12.36, "a": 5.112, "b": 8.273, "c": 8.887, "β": 121.19}, "minus_measured": {"volume": 0.12, "a": 0.041, "b": -0.009, "c": 0.055, "β": 0.26}, "volume_above_measured_percent": 1.0}, {"method": "vdW-DF2", "program": "VASP 6.6.1", "values": {"volume": 12.81, "a": 5.152, "b": 8.368, "c": 8.976, "β": 120.63}, "minus_measured": {"volume": 0.57, "a": 0.081, "b": 0.086, "c": 0.144, "β": -0.3}, "volume_above_measured_percent": 4.7}, {"method": "vdW-DF3-opt2", "program": "VASP 6.6.1", "values": {"volume": 12.28, "a": 5.104, "b": 8.242, "c": 8.868, "β": 121.12}, "minus_measured": {"volume": 0.04, "a": 0.033, "b": -0.04, "c": 0.036, "β": 0.19}, "volume_above_measured_percent": 0.4}], "meta-GGAs": [{"method": "LAK", "program": "VASP 6.6.1", "values": {"volume": 12.12, "a": 5.074, "b": 8.191, "c": 8.834, "β": 120.91}, "minus_measured": {"volume": -0.12, "a": 0.003, "b": -0.091, "c": 0.002, "β": -0.02}, "volume_above_measured_percent": -1.0}, {"method": "MS2", "program": "VASP 6.6.1", "values": {"volume": 12.16, "a": 5.073, "b": 8.214, "c": 8.837, "β": 120.85}, "minus_measured": {"volume": -0.08, "a": 0.002, "b": -0.068, "c": 0.005, "β": -0.08}, "volume_above_measured_percent": -0.7}, {"method": "revTPSS", "program": "VASP 6.6.1", "values": {"volume": 12.42, "a": 5.108, "b": 8.277, "c": 8.901, "β": 120.88}, "minus_measured": {"volume": 0.18, "a": 0.037, "b": -0.005, "c": 0.069, "β": -0.05}, "volume_above_measured_percent": 1.5}, {"method": "r²SCAN", "program": "our DFT code", "values": {"volume": 12.18, "a": 5.085, "b": 8.208, "c": 8.847, "β": 120.93}, "minus_measured": {"volume": -0.06, "a": 0.014, "b": -0.074, "c": 0.015, "β": 0.0}, "volume_above_measured_percent": -0.5, "vCPU_hours": 0.22, "longest_run": "Our DFT code, r²SCAN single point with band energies (26 atoms, 36 k-points, bands at 95 k-points): 14 s on 16 vCPUs (AMD EPYC)"}, {"method": "r²SCAN", "program": "VASP 6.6.1", "values": {"volume": 12.12, "a": 5.078, "b": 8.19, "c": 8.833, "β": 120.93}, "minus_measured": {"volume": -0.12, "a": 0.007, "b": -0.092, "c": 0.001, "β": 0.0}, "volume_above_measured_percent": -1.0}, {"method": "r²SCAN", "program": "ABINIT 10.8.3", "values": {"volume": 12.23, "a": 5.091, "b": 8.224, "c": 8.86, "β": 120.97}, "minus_measured": {"volume": -0.01, "a": 0.02, "b": -0.058, "c": 0.028, "β": 0.04}, "volume_above_measured_percent": 0.0}, {"method": "r²SCAN+D3", "program": "our DFT code", "values": {"volume": 12.01, "a": 5.077, "b": 8.161, "c": 8.809, "β": 121.21}, "minus_measured": {"volume": -0.23, "a": 0.006, "b": -0.121, "c": -0.023, "β": 0.28}, "volume_above_measured_percent": -1.9, "vCPU_hours": 0.25, "longest_run": "Our DFT code, r²SCAN+D3 single point (26 atoms, 36 k-points, spin-polarised): 23 s on 16 vCPUs (AMD EPYC)"}, {"method": "r²SCAN+D4", "program": "our DFT code", "values": {"volume": 12.03, "a": 5.077, "b": 8.169, "c": 8.815, "β": 121.15}, "minus_measured": {"volume": -0.21, "a": 0.006, "b": -0.113, "c": -0.017, "β": 0.22}, "volume_above_measured_percent": -1.7, "vCPU_hours": 0.22, "longest_run": "Our DFT code, r²SCAN+D4 single point (26 atoms, 36 k-points, spin-polarised): 19 s on 16 vCPUs (Intel Xeon)"}, {"method": "r²SCAN+rVV10", "program": "our DFT code", "values": {"volume": 12.03, "a": 5.082, "b": 8.169, "c": 8.815, "β": 121.25}, "minus_measured": {"volume": -0.21, "a": 0.011, "b": -0.113, "c": -0.017, "β": 0.32}, "volume_above_measured_percent": -1.7, "vCPU_hours": 0.44, "longest_run": "Our DFT code, r²SCAN+rVV10 single point with band energies (26 atoms, 36 k-points, bands at 112 k-points): 53 s on 16 vCPUs (AMD EPYC)"}, {"method": "SCAN", "program": "VASP 6.6.1", "values": {"volume": 12.03, "a": 5.067, "b": 8.166, "c": 8.81, "β": 120.88}, "minus_measured": {"volume": -0.21, "a": -0.004, "b": -0.116, "c": -0.022, "β": -0.05}, "volume_above_measured_percent": -1.7}], "hybrid functionals": [{"method": "B3LYP", "program": "our DFT code", "values": {"volume": 12.5, "a": 5.094, "b": 8.29, "c": 8.898, "β": 120.11}, "minus_measured": {"volume": 0.26, "a": 0.023, "b": 0.008, "c": 0.066, "β": -0.82}, "volume_above_measured_percent": 2.1, "vCPU_hours": 0.61, "longest_run": "Our DFT code, B3LYP relaxation (26 atoms, 12 k-points, 6 steps): 57 s on 16 vCPUs (AMD EPYC)"}, {"method": "HSE06", "program": "our DFT code", "values": {"volume": 12.3, "a": 5.077, "b": 8.245, "c": 8.86, "β": 120.45}, "minus_measured": {"volume": 0.06, "a": 0.006, "b": -0.037, "c": 0.028, "β": -0.48}, "volume_above_measured_percent": 0.5, "vCPU_hours": 0.76, "longest_run": "Our DFT code, HSE06 relaxation (26 atoms, 12 k-points, 5 steps): 84 s on 16 vCPUs (AMD EPYC)"}, {"method": "HSE06", "program": "VASP 6.6.1", "values": {"volume": 12.28, "a": 5.076, "b": 8.24, "c": 8.86, "β": 120.52}, "minus_measured": {"volume": 0.04, "a": 0.005, "b": -0.042, "c": 0.028, "β": -0.41}, "volume_above_measured_percent": 0.3}, {"method": "HSE06+D3", "program": "our DFT code", "values": {"volume": 11.87, "a": 5.06, "b": 8.133, "c": 8.775, "β": 121.27}, "minus_measured": {"volume": -0.37, "a": -0.011, "b": -0.149, "c": -0.057, "β": 0.34}, "volume_above_measured_percent": -3.0, "vCPU_hours": 0.46, "longest_run": "Our DFT code, r²SCAN+rVV10 single point (26 atoms, 36 k-points, spin-polarised): 24 s on 16 vCPUs (AMD EPYC)"}, {"method": "HSEsol", "program": "our DFT code", "values": {"volume": 12.02, "a": 5.058, "b": 8.175, "c": 8.804, "β": 120.81}, "minus_measured": {"volume": -0.22, "a": -0.013, "b": -0.107, "c": -0.028, "β": -0.12}, "volume_above_measured_percent": -1.7, "vCPU_hours": 2.1, "longest_run": "Our DFT code, HSEsol relaxation (26 atoms, 12 k-points, 5 steps): 6.4 min on 16 vCPUs (AMD EPYC)"}, {"method": "PBE0", "program": "our DFT code", "values": {"volume": 12.29, "a": 5.078, "b": 8.243, "c": 8.859, "β": 120.49}, "minus_measured": {"volume": 0.05, "a": 0.007, "b": -0.039, "c": 0.027, "β": -0.44}, "volume_above_measured_percent": 0.4, "vCPU_hours": 0.49, "longest_run": "Our DFT code, PBE0 relaxation (26 atoms, 12 k-points, 5 steps): 41 s on 16 vCPUs (Intel Xeon)"}, {"method": "r²SCAN0", "program": "our DFT code", "values": {"volume": 11.98, "a": 5.059, "b": 8.157, "c": 8.794, "β": 120.87}, "minus_measured": {"volume": -0.26, "a": -0.012, "b": -0.125, "c": -0.038, "β": -0.06}, "volume_above_measured_percent": -2.1, "vCPU_hours": 0.94, "longest_run": "Our DFT code, r²SCAN0 relaxation (26 atoms, 12 k-points, 5 steps): 83 s on 16 vCPUs (AMD EPYC)"}, {"method": "r²SCANh", "program": "our DFT code", "values": {"volume": 12.1, "a": 5.074, "b": 8.187, "c": 8.825, "β": 120.9}, "minus_measured": {"volume": -0.14, "a": 0.003, "b": -0.095, "c": -0.007, "β": -0.03}, "volume_above_measured_percent": -1.1, "vCPU_hours": 0.67, "longest_run": "Our DFT code, r²SCANh relaxation (26 atoms, 12 k-points, 5 steps): 72 s on 16 vCPUs (Intel Xeon)"}]}, "without_a_value": [{"methods": ["r²SCAN-L in VASP"], "why": "Our set-up doesn't run it."}, {"methods": ["OFR2 in VASP"], "why": "Our set-up doesn't run it."}]}